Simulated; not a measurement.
{"formula": "ZrB12", "space_group": "Fm-3m", "property": "sound and Debye temperature", "units": {"Debye temperature": "K"}, "notes": ["The starting structure is a measured one from the Crystallography Open Database, with 13 atoms in the primitive cell.", "A method without structure_from relaxed the crystal itself. Its time sums all of its runs on this crystal, with any search of magnetic orders. A method with structure_from starts from that ground state, whose runs its time leaves out, and so does one with relaxed_again_from, which then relaxes the crystal by its own method. Runs on elements and free atoms, which many crystals share, are mostly left out too. Machines differ, so like runs' times can differ severalfold. K-points are counted before symmetry."], "notes_on_several_methods": [{"methods": ["B3LYP, from the polycrystal's moduli", "PBE0, from the polycrystal's moduli", "r²SCAN0, from the polycrystal's moduli", "r²SCANh, from the polycrystal's moduli"], "note": "With unscreened exchange a metal's shear constants may be further off."}, {"methods": "all", "note": "Those differ slightly, which adds to the error of any difference between the runs, and can by itself fail a check."}], "measured": [{"quantity": "Debye temperature", "value": 970, "conditions": "from the low-temperature heat capacity, on a single crystal", "source": "Lortz et al., arXiv:cond-mat/0502193, 2005"}], "calculated": {"hybrid functionals": [{"method": "B3LYP, from the polycrystal's moduli", "program": "dft", "structure_from": "B3LYP", "calculation": "small strains in a hybrid", "notes": ["The DFT code strained the relaxed crystal in B3LYP. Its stresses are corrected for a coarse k-mesh by runs of r²SCAN."], "values": {"Debye temperature": 1253}, "minus_measured": {"Debye temperature": 283}, "vCPU_hours": 1.4, "longest_run": "B3LYP relaxation in a fixed cell for the elastic constants (13 atoms, 5×5×5 k-mesh, 4 steps): 2.1 min on 16 vCPUs (AMD EPYC)", "notes_on_the_results": {"notes": ["With 216 k-points on the coarse mesh in place of 125, the bulk and shear moduli are 235 and 214 GPa, and single strains' stiffnesses move by up to 8%."]}}, {"method": "HSE06+D3, from the polycrystal's moduli", "program": "dft", "structure_from": "HSE06+D3", "calculation": "small strains in HSE06", "notes": ["The DFT code strained the relaxed crystal in HSE06+D3. Its stresses are corrected for a coarse k-mesh by runs of r²SCAN+rVV10."], "values": {"Debye temperature": 1303}, "minus_measured": {"Debye temperature": 333}, "vCPU_hours": 1.2, "longest_run": "HSE06+D3 relaxation in a fixed cell for the elastic constants (13 atoms, 5×5×5 k-mesh, 4 steps): 81 s on 16 vCPUs (AMD EPYC)", "notes_on_the_results": {"notes": ["With 216 k-points on the coarse mesh in place of 125, the bulk and shear moduli are 255 and 231 GPa, and single strains' stiffnesses move by up to 3%."]}}, {"method": "HSE06, from the polycrystal's moduli", "program": "dft", "structure_from": "HSE06", "calculation": "small strains in HSE06", "notes": ["The DFT code strained the relaxed crystal in HSE06. Its stresses are corrected for a coarse k-mesh by runs of r²SCAN."], "values": {"Debye temperature": 1283}, "minus_measured": {"Debye temperature": 313}, "vCPU_hours": 1.3, "longest_run": "HSE06 relaxation in a fixed cell for the elastic constants (13 atoms, 5×5×5 k-mesh, 3 steps): 82 s on 16 vCPUs (AMD EPYC)", "notes_on_the_results": {"notes": ["With 216 k-points on the coarse mesh in place of 125, the bulk and shear moduli are 246 and 222 GPa, and single strains' stiffnesses move by up to 3%."]}}, {"method": "HSEsol, from the polycrystal's moduli", "program": "dft", "structure_from": "HSEsol", "calculation": "small strains in a hybrid", "notes": ["The DFT code strained the relaxed crystal in HSEsol. Its stresses are corrected for a coarse k-mesh by runs of r²SCAN."], "values": {"Debye temperature": 1287}, "minus_measured": {"Debye temperature": 317}, "vCPU_hours": 0.97, "longest_run": "HSEsol relaxation in a fixed cell for the elastic constants (13 atoms, 5×5×5 k-mesh, 3 steps): 66 s on 16 vCPUs (AMD EPYC)", "notes_on_the_results": {"notes": ["With 216 k-points on the coarse mesh in place of 125, the bulk and shear moduli are 250 and 224 GPa, and single strains' stiffnesses move by up to 3%."]}}, {"method": "PBE0, from the polycrystal's moduli", "program": "dft", "structure_from": "PBE0", "calculation": "small strains in a hybrid", "notes": ["The DFT code strained the relaxed crystal in PBE0. Its stresses are corrected for a coarse k-mesh by runs of r²SCAN."], "values": {"Debye temperature": 1255}, "minus_measured": {"Debye temperature": 285}, "vCPU_hours": 0.88, "longest_run": "PBE0 relaxation in a fixed cell for the elastic constants (13 atoms, 5×5×5 k-mesh, 5 steps): 50 s on 16 vCPUs (AMD EPYC)", "notes_on_the_results": {"notes": ["With 216 k-points on the coarse mesh in place of 125, the bulk and shear moduli are 247 and 218 GPa, and single strains' stiffnesses move by up to 11%."]}}, {"method": "r²SCAN0, from the polycrystal's moduli", "program": "dft", "structure_from": "r²SCAN0", "calculation": "small strains in a hybrid", "notes": ["The DFT code strained the relaxed crystal in r²SCAN0. Its stresses are corrected for a coarse k-mesh by runs of r²SCAN."], "values": {"Debye temperature": 1269}, "minus_measured": {"Debye temperature": 299}, "vCPU_hours": 1.4, "longest_run": "r²SCAN0 relaxation in a fixed cell for the elastic constants (13 atoms, 5×5×5 k-mesh, 5 steps): 1.7 min on 16 vCPUs (AMD EPYC)", "notes_on_the_results": {"notes": ["With 216 k-points on the coarse mesh in place of 125, the bulk and shear moduli are 249 and 223 GPa, and single strains' stiffnesses move by up to 12%."]}}, {"method": "r²SCANh, from the polycrystal's moduli", "program": "dft", "structure_from": "r²SCANh", "calculation": "small strains in a hybrid", "notes": ["The DFT code strained the relaxed crystal in r²SCANh. Its stresses are corrected for a coarse k-mesh by runs of r²SCAN."], "values": {"Debye temperature": 1274}, "minus_measured": {"Debye temperature": 304}, "vCPU_hours": 1.2, "longest_run": "r²SCANh relaxation in a fixed cell for the elastic constants (13 atoms, 5×5×5 k-mesh, 3 steps): 1.8 min on 16 vCPUs (AMD EPYC)", "notes_on_the_results": {"notes": ["With 216 k-points on the coarse mesh in place of 125, the bulk and shear moduli are 243 and 220 GPa, and single strains' stiffnesses move by up to 5%."]}}]}}